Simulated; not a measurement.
{"formula": "Co", "space_group": "P6_3/mmc", "property": "Sommerfeld coefficient", "units": {"Sommerfeld coefficient": "mJ/(mol K²)"}, "notes": ["A measured coefficient includes the enhancement of the electrons' mass by phonons and by spin fluctuations.", "The measured volume is a single paper's, mostly at room temperature, and other papers' can differ from it by 1 or 2%.", "A value from a ground state's bands leaves out spin–orbit coupling.", "The starting structure is a measured one from the Crystallography Open Database, with 2 atoms in the primitive cell.", "Each ground state has the lowest of a few collinear magnetic orders, which needn't be the real crystal's.", "A method without structure_from relaxed the crystal itself. Its time sums all of its runs on this crystal, with any search of magnetic orders. A method with structure_from starts from that ground state, whose runs its time leaves out, and so does one with relaxed_again_from, which then relaxes the crystal by its own method. Runs on elements and free atoms, which many crystals share, are mostly left out too. Machines differ, so like runs' times can differ severalfold. K-points are counted before symmetry."], "measured": [{"quantity": "Sommerfeld coefficient", "value": 4.38, "conditions": "from the low-temperature heat capacity", "source": "quoted on the web site physics.rutgers.edu"}], "calculated": {"the local density approximation": [{"method": "LDA's bands alone, averaged over about 0.1 eV", "program": "our DFT code", "qualified_as": {"Sommerfeld coefficient": "in its own ferromagnetic order"}, "values": {"Sommerfeld coefficient": 1.91}, "minus_measured": {"Sommerfeld coefficient": -2.47}, "volume_above_measured_percent": -9.6, "magnetic_order": "ferromagnetic", "vCPU_hours": 0.26, "longest_run": "Our DFT code, LDA single point (2 atoms, 3,179 k-points, spin-polarised, light settings): 31 s on 4 vCPUs (Intel Xeon)"}], "GGAs": [{"method": "AM05's bands alone, averaged over about 0.1 eV", "program": "VASP 6.6.1", "qualified_as": {"Sommerfeld coefficient": "in its own ferromagnetic order"}, "values": {"Sommerfeld coefficient": 1.95}, "minus_measured": {"Sommerfeld coefficient": -2.43}, "volume_above_measured_percent": -6.7, "magnetic_order": "ferromagnetic"}, {"method": "BLYP's bands alone, averaged over about 0.1 eV", "program": "our DFT code", "qualified_as": {"Sommerfeld coefficient": "in its own ferromagnetic order"}, "values": {"Sommerfeld coefficient": 2.18}, "minus_measured": {"Sommerfeld coefficient": -2.2}, "volume_above_measured_percent": 2.5, "magnetic_order": "ferromagnetic", "vCPU_hours": 0.22, "longest_run": "Our DFT code, BLYP single point with band energies (2 atoms, 10,816 k-points, bands at 638 k-points, spin-polarised): 20 s on 4 vCPUs (Intel Xeon)"}, {"method": "PBE's bands alone, averaged over about 0.1 eV", "program": "our DFT code", "qualified_as": {"Sommerfeld coefficient": "in its own ferromagnetic order"}, "values": {"Sommerfeld coefficient": 2.04}, "minus_measured": {"Sommerfeld coefficient": -2.34}, "volume_above_measured_percent": -2.0, "magnetic_order": "ferromagnetic", "vCPU_hours": 0.24, "longest_run": "Our DFT code, PBE single point (2 atoms, 3,179 k-points, spin-polarised, light settings): 36 s on 4 vCPUs (Intel Xeon)"}, {"method": "PBEsol's bands alone, averaged over about 0.1 eV", "program": "our DFT code", "qualified_as": {"Sommerfeld coefficient": "in its own ferromagnetic order"}, "values": {"Sommerfeld coefficient": 1.95}, "minus_measured": {"Sommerfeld coefficient": -2.43}, "volume_above_measured_percent": -6.4, "magnetic_order": "ferromagnetic", "vCPU_hours": 0.29, "longest_run": "Our DFT code, PBEsol single point (2 atoms, 3,179 k-points, spin-polarised, light settings): 33 s on 4 vCPUs (Intel Xeon)"}, {"method": "revPBE's bands alone, averaged over about 0.1 eV", "program": "our DFT code", "qualified_as": {"Sommerfeld coefficient": "in its own ferromagnetic order"}, "values": {"Sommerfeld coefficient": 2.09}, "minus_measured": {"Sommerfeld coefficient": -2.29}, "volume_above_measured_percent": 0.1, "magnetic_order": "ferromagnetic", "vCPU_hours": 0.21, "longest_run": "Our DFT code, revPBE single point with band energies (2 atoms, 10,816 k-points, bands at 638 k-points, spin-polarised): 21 s on 4 vCPUs (Intel Xeon)"}, {"method": "RPBE's bands alone, averaged over about 0.1 eV", "program": "our DFT code", "qualified_as": {"Sommerfeld coefficient": "in its own ferromagnetic order"}, "values": {"Sommerfeld coefficient": 2.11}, "minus_measured": {"Sommerfeld coefficient": -2.27}, "volume_above_measured_percent": 0.9, "magnetic_order": "ferromagnetic", "vCPU_hours": 0.26, "longest_run": "Our DFT code, RPBE relaxation (4 atoms, 5,408 k-points, spin-polarised, 8 steps): 25 s on 16 vCPUs (Intel Xeon)"}], "GGAs with dispersion forces": [{"method": "BEEF-vdW's bands alone, averaged over about 0.1 eV", "program": "VASP 6.6.1", "qualified_as": {"Sommerfeld coefficient": "in its own ferromagnetic order"}, "values": {"Sommerfeld coefficient": 2.08}, "minus_measured": {"Sommerfeld coefficient": -2.3}, "volume_above_measured_percent": 0.0, "magnetic_order": "ferromagnetic"}, {"method": "optB86b-vdW's bands alone, averaged over about 0.1 eV", "program": "VASP 6.6.1", "qualified_as": {"Sommerfeld coefficient": "in its own ferromagnetic order"}, "values": {"Sommerfeld coefficient": 2.0}, "minus_measured": {"Sommerfeld coefficient": -2.38}, "volume_above_measured_percent": -4.5, "magnetic_order": "ferromagnetic"}, {"method": "optB88-vdW's bands alone, averaged over about 0.1 eV", "program": "VASP 6.6.1", "qualified_as": {"Sommerfeld coefficient": "in its own ferromagnetic order"}, "values": {"Sommerfeld coefficient": 2.06}, "minus_measured": {"Sommerfeld coefficient": -2.32}, "volume_above_measured_percent": -2.8, "magnetic_order": "ferromagnetic"}, {"method": "PBE+D3's bands alone, averaged over about 0.1 eV", "program": "our DFT code", "qualified_as": {"Sommerfeld coefficient": "in its own ferromagnetic order"}, "values": {"Sommerfeld coefficient": 1.98}, "minus_measured": {"Sommerfeld coefficient": -2.4}, "volume_above_measured_percent": -4.8, "magnetic_order": "ferromagnetic", "vCPU_hours": 0.27, "longest_run": "Our DFT code, PBE+D3 single point (8 atoms, 1,100 k-points, spin-polarised, light settings): 22 s on 4 vCPUs (Intel Xeon)"}, {"method": "rev-vdW-DF2's bands alone, averaged over about 0.1 eV", "program": "VASP 6.6.1", "qualified_as": {"Sommerfeld coefficient": "in its own ferromagnetic order"}, "values": {"Sommerfeld coefficient": 2.01}, "minus_measured": {"Sommerfeld coefficient": -2.37}, "volume_above_measured_percent": -4.2, "magnetic_order": "ferromagnetic"}, {"method": "revPBE+D3's bands alone, averaged over about 0.1 eV", "program": "our DFT code", "qualified_as": {"Sommerfeld coefficient": "in its own ferromagnetic order"}, "values": {"Sommerfeld coefficient": 1.95}, "minus_measured": {"Sommerfeld coefficient": -2.43}, "volume_above_measured_percent": -5.6, "magnetic_order": "ferromagnetic", "vCPU_hours": 0.29, "longest_run": "Our DFT code, revPBE+D3 single point (2 atoms, 3,179 k-points, spin-polarised, light settings): 34 s on 4 vCPUs (Intel Xeon)"}, {"method": "rVV10's bands alone, averaged over about 0.1 eV", "program": "VASP 6.6.1", "qualified_as": {"Sommerfeld coefficient": "in its own ferromagnetic order"}, "values": {"Sommerfeld coefficient": 2.1}, "minus_measured": {"Sommerfeld coefficient": -2.28}, "volume_above_measured_percent": -0.8, "magnetic_order": "ferromagnetic"}, {"method": "vdW-DF-cx's bands alone, averaged over about 0.1 eV", "program": "VASP 6.6.1", "qualified_as": {"Sommerfeld coefficient": "in its own ferromagnetic order"}, "values": {"Sommerfeld coefficient": 1.96}, "minus_measured": {"Sommerfeld coefficient": -2.42}, "volume_above_measured_percent": -5.7, "magnetic_order": "ferromagnetic"}, {"method": "vdW-DF2's bands alone, averaged over about 0.1 eV", "program": "VASP 6.6.1", "qualified_as": {"Sommerfeld coefficient": "in its own ferromagnetic order"}, "values": {"Sommerfeld coefficient": 2.27}, "minus_measured": {"Sommerfeld coefficient": -2.11}, "volume_above_measured_percent": 5.1, "magnetic_order": "ferromagnetic"}, {"method": "vdW-DF3-opt2's bands alone, averaged over about 0.1 eV", "program": "VASP 6.6.1", "qualified_as": {"Sommerfeld coefficient": "in its own ferromagnetic order"}, "values": {"Sommerfeld coefficient": 2.0}, "minus_measured": {"Sommerfeld coefficient": -2.38}, "volume_above_measured_percent": -4.5, "magnetic_order": "ferromagnetic"}], "meta-GGAs": [{"method": "LAK's bands alone, averaged over about 0.1 eV", "program": "VASP 6.6.1", "qualified_as": {"Sommerfeld coefficient": "in its own ferromagnetic order"}, "values": {"Sommerfeld coefficient": 1.75}, "minus_measured": {"Sommerfeld coefficient": -2.63}, "volume_above_measured_percent": 3.0, "magnetic_order": "ferromagnetic"}, {"method": "MS2's bands alone, averaged over about 0.1 eV", "program": "VASP 6.6.1", "qualified_as": {"Sommerfeld coefficient": "in its own antiferromagnetic order"}, "values": {"Sommerfeld coefficient": 1.37}, "minus_measured": {"Sommerfeld coefficient": -3.01}, "volume_above_measured_percent": -3.2, "magnetic_order": "antiferromagnetic"}, {"method": "OFR2's bands alone, averaged over about 0.1 eV", "program": "VASP 6.6.1", "qualified_as": {"Sommerfeld coefficient": "in its own ferromagnetic order"}, "values": {"Sommerfeld coefficient": 1.91}, "minus_measured": {"Sommerfeld coefficient": -2.47}, "volume_above_measured_percent": -6.1, "magnetic_order": "ferromagnetic"}, {"method": "revTPSS's bands alone, averaged over about 0.1 eV", "program": "VASP 6.6.1", "qualified_as": {"Sommerfeld coefficient": "in its own ferromagnetic order"}, "values": {"Sommerfeld coefficient": 1.91}, "minus_measured": {"Sommerfeld coefficient": -2.47}, "volume_above_measured_percent": -6.4, "magnetic_order": "ferromagnetic"}, {"method": "r²SCAN's bands alone, averaged over about 0.1 eV", "program": "our DFT code", "qualified_as": {"Sommerfeld coefficient": "in its own ferromagnetic order"}, "values": {"Sommerfeld coefficient": 1.85}, "minus_measured": {"Sommerfeld coefficient": -2.53}, "volume_above_measured_percent": -4.1, "magnetic_order": "ferromagnetic", "vCPU_hours": 0.42, "longest_run": "Our DFT code, r²SCAN single point with band energies (2 atoms, 12,393 k-points, bands at 638 k-points, spin-polarised): 31 s on 4 vCPUs (Intel Xeon Platinum 8259CL)"}, {"method": "r²SCAN's bands alone, averaged over about 0.1 eV", "program": "VASP 6.6.1", "qualified_as": {"Sommerfeld coefficient": "in its own ferromagnetic order"}, "values": {"Sommerfeld coefficient": 1.87}, "minus_measured": {"Sommerfeld coefficient": -2.51}, "volume_above_measured_percent": -4.4, "magnetic_order": "ferromagnetic"}, {"method": "r²SCAN+D3's bands alone, averaged over about 0.1 eV", "program": "our DFT code", "qualified_as": {"Sommerfeld coefficient": "in its own ferromagnetic order"}, "values": {"Sommerfeld coefficient": 1.82}, "minus_measured": {"Sommerfeld coefficient": -2.56}, "volume_above_measured_percent": -5.3, "magnetic_order": "ferromagnetic", "vCPU_hours": 0.47, "longest_run": "Our DFT code, r²SCAN+D3 single point with band energies (2 atoms, 12,393 k-points, bands at 695 k-points, spin-polarised): 21 s on 4 vCPUs (Intel Xeon)"}, {"method": "r²SCAN+D4's bands alone, averaged over about 0.1 eV", "program": "our DFT code", "qualified_as": {"Sommerfeld coefficient": "in its own ferromagnetic order"}, "values": {"Sommerfeld coefficient": 1.83}, "minus_measured": {"Sommerfeld coefficient": -2.55}, "volume_above_measured_percent": -4.9, "magnetic_order": "ferromagnetic", "vCPU_hours": 0.44, "longest_run": "Our DFT code, r²SCAN+D4 single point with band energies (2 atoms, 12,393 k-points, bands at 638 k-points, spin-polarised): 20 s on 4 vCPUs (Intel Xeon)"}, {"method": "r²SCAN+rVV10's bands alone, averaged over about 0.1 eV", "program": "our DFT code", "qualified_as": {"Sommerfeld coefficient": "in its own ferromagnetic order"}, "values": {"Sommerfeld coefficient": 1.83}, "minus_measured": {"Sommerfeld coefficient": -2.55}, "volume_above_measured_percent": -5.0, "magnetic_order": "ferromagnetic", "vCPU_hours": 0.43, "longest_run": "Our DFT code, r²SCAN+rVV10 single point with band energies (2 atoms, 12,393 k-points, bands at 638 k-points, spin-polarised): 25 s on 4 vCPUs (Intel Xeon)"}]}, "without_a_value": [{"methods": ["PBE+U in our DFT code"], "why": "Our set-up doesn't run it: PBE+U's Hubbard U and elements' energies were fitted to oxides, and don't hold in an alloy."}, {"methods": ["SCAN in VASP"], "why": "Our set-up doesn't run it."}]}